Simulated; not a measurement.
{"formula": "CaI2", "space_group": "P-3m1", "property": "formation and cohesive energy", "units": {"formation energy": "eV per atom", "cohesive energy": "eV per atom"}, "notes": ["A measured enthalpy of formation is usually for about 298 K, and from the elements in their standard states. It includes zero-point motion and the heat that the compound and its elements take up from 0 K, which a calculated formation energy leaves out.", "The measured volume is a single paper's, mostly at room temperature, and other papers' can differ from it by 1 or 2%.", "The starting structure is a calculated one from the Materials Project, with 3 atoms in the primitive cell.", "A method without structure_from relaxed the crystal itself. Its time sums all of its runs on this crystal, with any search of magnetic orders. A method with structure_from starts from that ground state, whose runs its time leaves out, and so does one with relaxed_again_from, which then relaxes the crystal by its own method. Runs on elements and free atoms, which many crystals share, are mostly left out too. Machines differ, so like runs' times can differ severalfold. K-points are counted before symmetry."], "caution": "Some of these results are doubtful; see the notes after them.", "measured": [{"quantity": "enthalpy of formation", "value": -1.853, "conditions": "taken here to be of the form with space group P-3m1", "source": "quoted by Glasser and Sheppard, Inorganic Chemistry, 2016"}, {"quantity": "cohesive energy", "value": 3.2, "conditions": "as an enthalpy, which we made from the first enthalpy of formation above and the elements' measured enthalpies of atomisation at 298 K", "source": "for the elements, Cox et al., CODATA Key Values for Thermodynamics, 1989", "remark": "Vibrations, and the free atoms' spin–orbit coupling, usually put such a value below the cohesive energy that is calculated without them, most of all with light or with heavy elements."}], "calculated": {"learned potentials": [{"method": "MACE-MPA-0 (a learned potential that was trained on PBE), at its own relaxed structure and not DFT's", "program": "UPET 0.3.1; MACE 0.3.16; ASE 3.30", "values": {"formation energy": -1.646}, "minus_measured": {"formation energy": 0.207}, "vCPU_hours": 0.29, "longest_run": "The learned potentials MACE-MPA-0, PET-MAD, PET-OMat and PET-OMATPES, relaxation in each (1 atom): 37 s on 4 vCPUs (AMD EPYC)", "time_is_shared_with": ["PET-MAD"]}, {"method": "PET-MAD (a learned potential that was trained on r²SCAN), at its own relaxed structure and not DFT's", "program": "UPET 0.3.1; MACE 0.3.16; ASE 3.30", "values": {"formation energy": -1.867}, "minus_measured": {"formation energy": -0.014}, "vCPU_hours": 0.29, "longest_run": "The learned potentials MACE-MPA-0, PET-MAD, PET-OMat and PET-OMATPES, relaxation in each (1 atom): 37 s on 4 vCPUs (AMD EPYC)", "time_is_shared_with": ["MACE-MPA-0"]}], "the local density approximation": [{"method": "LDA", "program": "our DFT code", "notes": ["Its PAW files were made for PBE, and in tests two programs' LDA formation energies typically differed by 0.01 eV per atom, and by 0.02 in oxides."], "values": {"formation energy": -1.648}, "minus_measured": {"formation energy": 0.205}, "volume_above_measured_percent": -8.4, "vCPU_hours": 0.028, "longest_run": "Our DFT code, LDA relaxation (3 atoms, 450 k-points, 6 steps): 10 s on 4 vCPUs (AMD EPYC)"}], "GGAs": [{"method": "AM05", "program": "VASP 6.6.1", "caution": "Some of these results are doubtful; see the notes after them.", "values": {"formation energy": -1.615}, "minus_measured": {"formation energy": 0.238}, "volume_above_measured_percent": 58.3}, {"method": "BLYP", "program": "our DFT code", "caution": "Some of these results are doubtful; see the notes after them.", "values": {"formation energy": -1.751}, "minus_measured": {"formation energy": 0.102}, "volume_above_measured_percent": 84.3, "vCPU_hours": 0.11, "longest_run": "Our DFT code, BLYP relaxation (3 atoms, 100 k-points, 27 steps): 49 s on 4 vCPUs (Intel Xeon)"}, {"method": "PBE", "program": "VASP 6.6.1", "values": {"formation energy": -1.646}, "minus_measured": {"formation energy": 0.207}, "volume_above_measured_percent": 16.3}, {"method": "PBE", "program": "our DFT code", "values": {"formation energy": -1.65}, "minus_measured": {"formation energy": 0.203}, "volume_above_measured_percent": 16.2, "vCPU_hours": 0.032, "longest_run": "Our DFT code, PBE relaxation (3 atoms, 100 k-points, 13 steps): 11 s on 4 vCPUs (AMD EPYC)"}, {"method": "PBEsol", "program": "our DFT code", "values": {"formation energy": -1.629}, "minus_measured": {"formation energy": 0.224}, "volume_above_measured_percent": -0.2, "vCPU_hours": 0.03, "longest_run": "Our DFT code, PBEsol relaxation (3 atoms, 100 k-points, 8 steps): 10 s on 4 vCPUs (Intel Xeon)"}, {"method": "PBEsol", "program": "VASP 6.6.1", "values": {"formation energy": -1.625}, "minus_measured": {"formation energy": 0.228}, "volume_above_measured_percent": -0.2}, {"method": "revPBE", "program": "our DFT code", "caution": "Some of these results are doubtful; see the notes after them.", "values": {"formation energy": -1.646}, "minus_measured": {"formation energy": 0.207}, "volume_above_measured_percent": 44.6, "vCPU_hours": 0.041, "longest_run": "Our DFT code, revPBE relaxation (3 atoms, 100 k-points, 18 steps): 17 s on 4 vCPUs (AMD EPYC)"}, {"method": "RPBE", "program": "our DFT code", "caution": "Some of these results are doubtful; see the notes after them.", "values": {"formation energy": -1.643}, "minus_measured": {"formation energy": 0.21}, "volume_above_measured_percent": 34.3, "vCPU_hours": 0.043, "longest_run": "Our DFT code, RPBE relaxation (3 atoms, 100 k-points, 15 steps): 25 s on 4 vCPUs (Intel Xeon)"}], "GGAs with dispersion forces": [{"method": "BEEF-vdW", "program": "VASP 6.6.1", "values": {"formation energy": -1.692}, "minus_measured": {"formation energy": 0.161}, "volume_above_measured_percent": 11.3}, {"method": "optB86b-vdW", "program": "VASP 6.6.1", "values": {"formation energy": -1.674}, "minus_measured": {"formation energy": 0.179}, "volume_above_measured_percent": -1.5}, {"method": "optB88-vdW", "program": "VASP 6.6.1", "values": {"formation energy": -1.719}, "minus_measured": {"formation energy": 0.134}, "volume_above_measured_percent": -0.4}, {"method": "PBE+D3", "program": "our DFT code", "values": {"formation energy": -1.653}, "minus_measured": {"formation energy": 0.2}, "volume_above_measured_percent": -2.6, "vCPU_hours": 0.029, "longest_run": "Our DFT code, PBE+D3 relaxation (3 atoms, 450 k-points, 5 steps): 9 s on 4 vCPUs (AMD EPYC)"}, {"method": "rev-vdW-DF2", "program": "VASP 6.6.1", "values": {"formation energy": -1.669}, "minus_measured": {"formation energy": 0.184}, "volume_above_measured_percent": -1.1}, {"method": "revPBE+D3", "program": "our DFT code", "values": {"formation energy": -1.665}, "minus_measured": {"formation energy": 0.188}, "volume_above_measured_percent": -4.3, "vCPU_hours": 0.03, "longest_run": "Our DFT code, revPBE+D3 relaxation (3 atoms, 450 k-points, 5 steps): 10 s on 4 vCPUs (AMD EPYC)"}, {"method": "rVV10", "program": "VASP 6.6.1", "values": {"formation energy": -1.641}, "minus_measured": {"formation energy": 0.212}, "volume_above_measured_percent": -0.3}, {"method": "vdW-DF-cx", "program": "VASP 6.6.1", "values": {"formation energy": -1.659}, "minus_measured": {"formation energy": 0.194}, "volume_above_measured_percent": -1.6}, {"method": "vdW-DF2", "program": "VASP 6.6.1", "values": {"formation energy": -1.742}, "minus_measured": {"formation energy": 0.111}, "volume_above_measured_percent": 8.2}, {"method": "vdW-DF3-opt2", "program": "VASP 6.6.1", "values": {"formation energy": -1.664}, "minus_measured": {"formation energy": 0.189}, "volume_above_measured_percent": -2.6}, {"method": "BEEF-vdW, with its ensemble's spread", "program": "VASP 6.6.1", "relaxed_again_from": "r²SCAN+rVV10", "uncertainty_of_the_calculation": {"formation energy": 0.11}, "values": {"formation energy": -1.692}, "minus_measured": {"formation energy": 0.161}}], "meta-GGAs": [{"method": "LAK", "program": "VASP 6.6.1", "values": {"formation energy": -1.775}, "minus_measured": {"formation energy": 0.078}, "volume_above_measured_percent": 4.6}, {"method": "MS2", "program": "VASP 6.6.1", "values": {"formation energy": -1.711}, "minus_measured": {"formation energy": 0.142}, "volume_above_measured_percent": 7.8}, {"method": "OFR2", "program": "VASP 6.6.1", "notes": ["In our tests this functional took one or more elements, which it isn't run on, to energies that seem too low by over 0.1 eV per atom. A compound could do the same."], "values": {"formation energy": -1.71}, "minus_measured": {"formation energy": 0.143}, "volume_above_measured_percent": -1.1}, {"method": "revTPSS", "program": "VASP 6.6.1", "notes": ["In our tests this functional took one or more elements, which it isn't run on, to energies that seem too low by over 0.1 eV per atom. A compound could do the same."], "caution": "Some of these results are doubtful; see the notes after them.", "values": {"formation energy": -1.721}, "minus_measured": {"formation energy": 0.132}, "volume_above_measured_percent": 28.5}, {"method": "r²SCAN", "program": "our DFT code", "values": {"formation energy": -1.866, "cohesive energy": 3.4}, "minus_measured": {"formation energy": -0.013, "cohesive energy": 0.2}, "volume_above_measured_percent": 6.0, "vCPU_hours": 0.053, "longest_run": "Our DFT code, r²SCAN single point with band energies (3 atoms, 100 k-points, bands at 68 k-points): 10 s on 4 vCPUs (AMD EPYC)"}, {"method": "r²SCAN", "program": "VASP 6.6.1", "values": {"formation energy": -1.864, "cohesive energy": 3.39}, "minus_measured": {"formation energy": -0.011, "cohesive energy": 0.19}, "volume_above_measured_percent": 5.9}, {"method": "r²SCAN", "program": "ABINIT 10.8.3", "values": {"formation energy": -1.873}, "minus_measured": {"formation energy": -0.02}, "volume_above_measured_percent": 5.8}, {"method": "r²SCAN+D3", "program": "our DFT code", "values": {"formation energy": -1.868}, "minus_measured": {"formation energy": -0.015}, "volume_above_measured_percent": 0.4, "vCPU_hours": 0.038, "longest_run": "Our DFT code, r²SCAN+D3 relaxation (3 atoms, 450 k-points, 3 steps): 11 s on 4 vCPUs (AMD EPYC)"}, {"method": "r²SCAN+D4", "program": "our DFT code", "values": {"formation energy": -1.868}, "minus_measured": {"formation energy": -0.015}, "volume_above_measured_percent": 1.8, "vCPU_hours": 0.039, "longest_run": "Our DFT code, r²SCAN+D4 relaxation (3 atoms, 100 k-points, 9 steps): 16 s on 4 vCPUs (AMD EPYC)"}, {"method": "r²SCAN+rVV10", "program": "our DFT code", "values": {"formation energy": -1.849, "cohesive energy": 3.56}, "minus_measured": {"formation energy": 0.004, "cohesive energy": 0.36}, "volume_above_measured_percent": -0.3, "vCPU_hours": 0.05, "longest_run": "Our DFT code, r²SCAN+rVV10 relaxation (3 atoms, 450 k-points, 4 steps): 15 s on 4 vCPUs (AMD EPYC)"}, {"method": "r²SCAN-L", "program": "VASP 6.6.1", "notes": ["In our tests this functional took one or more elements, which it isn't run on, to energies that seem too low by over 0.1 eV per atom. A compound could do the same."], "values": {"formation energy": -1.784}, "minus_measured": {"formation energy": 0.069}, "volume_above_measured_percent": 4.1}, {"method": "SCAN", "program": "VASP 6.6.1", "values": {"formation energy": -1.806}, "minus_measured": {"formation energy": 0.047}, "volume_above_measured_percent": 4.1}, {"method": "r²SCAN+rVV10, corrected for spin–orbit coupling", "program": "our DFT code", "structure_from": "r²SCAN+rVV10", "spin_orbit_shift_from": {"formation energy": "r²SCAN+rVV10+SOC in our DFT code", "cohesive energy": "r²SCAN+rVV10+SOC in our DFT code"}, "values": {"formation energy": -1.83}, "minus_measured": {"formation energy": 0.023}, "vCPU_hours": 0.027, "longest_run": "Our DFT code, r²SCAN+rVV10+SOC single point with band energies (3 atoms, 75 k-points, bands at 9 k-points): 8 s on 4 vCPUs (Intel Xeon)"}, {"method": "r²SCAN, corrected for spin–orbit coupling", "program": "our DFT code", "structure_from": "r²SCAN", "spin_orbit_shift_from": {"formation energy": "r²SCAN+SOC in our DFT code", "cohesive energy": "r²SCAN+SOC in our DFT code"}, "values": {"formation energy": -1.847}, "minus_measured": {"formation energy": 0.006}, "vCPU_hours": 0.027, "longest_run": "Our DFT code, r²SCAN+SOC single point with band energies (3 atoms, 75 k-points, bands at 9 k-points): 8 s on 4 vCPUs (Intel Xeon)"}], "hybrid functionals": [{"method": "B3LYP", "program": "our DFT code", "caution": "Some of these results are doubtful; see the notes after them.", "values": {"formation energy": -1.904}, "minus_measured": {"formation energy": -0.051}, "volume_above_measured_percent": 68.4, "vCPU_hours": 1.8, "longest_run": "Our DFT code, B3LYP relaxation (3 atoms, 36 k-points, 11 steps): 4.2 min on 16 vCPUs (AMD EPYC)"}, {"method": "HSE06", "program": "our DFT code", "values": {"formation energy": -1.812}, "minus_measured": {"formation energy": 0.041}, "volume_above_measured_percent": 13.8, "vCPU_hours": 0.19, "longest_run": "Our DFT code, HSE06 relaxation (3 atoms, 36 k-points, 7 steps): 11 s on 16 vCPUs (AMD EPYC)"}, {"method": "HSE06", "program": "VASP 6.6.1", "values": {"formation energy": -1.812}, "minus_measured": {"formation energy": 0.041}, "volume_above_measured_percent": 13.8}, {"method": "HSE06+D3", "program": "our DFT code", "values": {"formation energy": -1.825}, "minus_measured": {"formation energy": 0.028}, "volume_above_measured_percent": -5.5, "vCPU_hours": 0.3, "longest_run": "Our DFT code, HSE06+D3 relaxation (3 atoms, 36 k-points, 6 steps): 43 s on 16 vCPUs (AMD EPYC)"}, {"method": "HSEsol", "program": "our DFT code", "values": {"formation energy": -1.807}, "minus_measured": {"formation energy": 0.046}, "volume_above_measured_percent": 1.9, "vCPU_hours": 0.26, "longest_run": "Our DFT code, HSEsol relaxation (3 atoms, 36 k-points, 7 steps): 40 s on 16 vCPUs (AMD EPYC)"}, {"method": "PBE0", "program": "our DFT code", "values": {"formation energy": -1.83}, "minus_measured": {"formation energy": 0.023}, "volume_above_measured_percent": 13.5, "vCPU_hours": 0.33, "longest_run": "Our DFT code, PBE0 relaxation (3 atoms, 36 k-points, 8 steps): 46 s on 16 vCPUs (Intel Xeon)"}, {"method": "r²SCAN0", "program": "our DFT code", "values": {"formation energy": -1.96}, "minus_measured": {"formation energy": -0.107}, "volume_above_measured_percent": 6.0, "vCPU_hours": 0.2, "longest_run": "Our DFT code, r²SCAN0 relaxation (3 atoms, 36 k-points, 4 steps): 30 s on 16 vCPUs (Intel Xeon)"}, {"method": "r²SCANh", "program": "our DFT code", "values": {"formation energy": -1.908}, "minus_measured": {"formation energy": -0.055}, "volume_above_measured_percent": 6.1, "vCPU_hours": 0.15, "longest_run": "Our DFT code, r²SCANh relaxation (3 atoms, 36 k-points, 3 steps): 15 s on 16 vCPUs (AMD EPYC)"}, {"method": "HSE06, corrected for spin–orbit coupling", "program": "our DFT code", "structure_from": "HSE06", "spin_orbit_shift_from": {"formation energy": "r²SCAN+SOC in our DFT code"}, "values": {"formation energy": -1.793}, "minus_measured": {"formation energy": 0.06}, "vCPU_hours": 0.17, "longest_run": "Our DFT code, HSE06+SOC single point with band energies (3 atoms, 36 k-points, bands at 1 k-point): 32 s on 16 vCPUs (AMD EPYC)"}], "the RPA": [{"method": "RPA", "program": "VASP 6.6.1", "structure_from": "r²SCAN+rVV10", "uncertainty_of_the_calculation": {"formation energy": 0.03, "cohesive energy": 0.05}, "notes": ["The RPA's orbitals, r²SCAN's and not PBEsol's, were chosen here partly because they matched measured energies and volumes slightly better, in tests that may have included this crystal."], "values": {"formation energy": -1.87, "cohesive energy": 3.17}, "minus_measured": {"formation energy": -0.02, "cohesive energy": -0.03}}], "quantum Monte Carlo and coupled clusters": [{"method": "AFQMC", "program": "Our DFT code; VASP 6.6.1", "structure_from": "r²SCAN+rVV10", "uncertainty_of_the_calculation": {"cohesive energy": 0.06}, "notes": ["Our DFT code calculated the energy by auxiliary-field quantum Monte Carlo (AFQMC) for the structure that r²SCAN+rVV10 relaxed, in a supercell of 9 atoms at one k-point, with a basis made from PBEsol's orbitals. VASP carried it to the infinite crystal by the random-phase approximation (RPA) on Hartree–Fock orbitals."], "values": {"cohesive energy": 3.42}, "minus_measured": {"cohesive energy": 0.22}}, {"method": "diffusion Monte Carlo", "program": "QMCPACK 4.4.0; Quantum ESPRESSO 7.5", "structure_from": "r²SCAN+rVV10", "uncertainty_of_the_calculation": {"cohesive energy": 0.07}, "notes": ["Spin–orbit coupling, which is left out, lowers the free atoms by about 0.21 eV per atom, by measured or calculated levels, so the cohesive energy of CaI₂ is too high by up to about that much, here and in a functional alike."], "values": {"cohesive energy": 3.41}, "minus_measured": {"cohesive energy": 0.21}}]}, "notes_on_the_results": {"notes_on_several_methods": [{"methods": ["AM05", "BLYP", "revPBE", "revTPSS", "B3LYP"], "note": "Its relaxation moved far from the starting structure, so its bonding may differ from the real crystal's."}, {"methods": ["AM05", "BLYP", "revPBE", "RPBE", "revTPSS", "B3LYP"], "note": "Its layers, chains or molecules are all but unbound in this functional, so its volume probably depends on where the relaxation stopped."}]}}